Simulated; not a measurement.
{"formula": "ZnSeO3", "space_group": "Pbca", "property": "cell", "units": {"volume": "Å³ per atom", "a": "Å", "b": "Å", "c": "Å"}, "notes": ["The measured volume is a single paper's, mostly at room temperature, and other papers' can differ from it by 1 or 2%.", "A calculated cell leaves out zero-point and thermal expansion, unless its method names them.", "The starting structure is a measured one from the Crystallography Open Database, with 40 atoms in the primitive cell.", "A method without structure_from relaxed the crystal itself. Its time sums all of its runs on this crystal, with any search of magnetic orders. A method with structure_from starts from that ground state, whose runs its time leaves out, and so does one with relaxed_again_from, which then relaxes the crystal by its own method. Runs on elements and free atoms, which many crystals share, are mostly left out too. Machines differ, so like runs' times can differ severalfold. K-points are counted before symmetry."], "measured": [{"quantity": "volume", "value": 13.4, "conditions": "at an unlisted temperature", "source": "Bensch and Günter, Zeitschrift für Kristallographie 174, 291, 1986; COD 9017370"}, {"quantity": "a", "value": 6.225, "conditions": "at an unlisted temperature", "source": "Bensch and Günter, Zeitschrift für Kristallographie 174, 291, 1986; COD 9017370"}, {"quantity": "b", "value": 11.976, "conditions": "at an unlisted temperature", "source": "Bensch and Günter, Zeitschrift für Kristallographie 174, 291, 1986; COD 9017370"}, {"quantity": "c", "value": 7.188, "conditions": "at an unlisted temperature", "source": "Bensch and Günter, Zeitschrift für Kristallographie 174, 291, 1986; COD 9017370"}], "calculated": {"learned potentials": [{"method": "MACE-MPA-0 (a learned potential that was trained on PBE), at its own relaxed structure and not DFT's", "program": "UPET 0.3.1; MACE 0.3.16; ASE 3.30", "calculation": "a look by learned potentials", "values": {"volume": 14.33}, "minus_measured": {"volume": 0.93}, "vCPU_hours": 0.64, "longest_run": "The learned potentials MACE-MPA-0, PET-MAD, PET-OMat and PET-OMATPES, relaxation in each (40 atoms): 69 s on 4 vCPUs (AMD EPYC)", "time_is_shared_with": ["PET-MAD", "PET-OMATPES", "PET-OMat"]}, {"method": "PET-MAD (a learned potential that was trained on r²SCAN), at its own relaxed structure and not DFT's", "program": "UPET 0.3.1; MACE 0.3.16; ASE 3.30", "calculation": "a look by learned potentials", "values": {"volume": 13.46}, "minus_measured": {"volume": 0.06}, "vCPU_hours": 0.64, "longest_run": "The learned potentials MACE-MPA-0, PET-MAD, PET-OMat and PET-OMATPES, relaxation in each (40 atoms): 69 s on 4 vCPUs (AMD EPYC)", "time_is_shared_with": ["PET-OMATPES", "PET-OMat", "MACE-MPA-0"]}, {"method": "PET-OMat (a learned potential that was trained on PBE), at its own relaxed structure and not DFT's", "program": "UPET 0.3.1; MACE 0.3.16; ASE 3.30", "calculation": "a look by learned potentials", "values": {"volume": 14.35}, "minus_measured": {"volume": 0.95}, "vCPU_hours": 0.64, "longest_run": "The learned potentials MACE-MPA-0, PET-MAD, PET-OMat and PET-OMATPES, relaxation in each (40 atoms): 69 s on 4 vCPUs (AMD EPYC)", "time_is_shared_with": ["PET-MAD", "PET-OMATPES", "MACE-MPA-0"]}, {"method": "PET-OMATPES (a learned potential that was trained on r²SCAN), at its own relaxed structure and not DFT's", "program": "UPET 0.3.1; MACE 0.3.16; ASE 3.30", "calculation": "a look by learned potentials", "values": {"volume": 13.45}, "minus_measured": {"volume": 0.05}, "vCPU_hours": 0.64, "longest_run": "The learned potentials MACE-MPA-0, PET-MAD, PET-OMat and PET-OMATPES, relaxation in each (40 atoms): 69 s on 4 vCPUs (AMD EPYC)", "time_is_shared_with": ["PET-MAD", "PET-OMat", "MACE-MPA-0"]}], "the local density approximation": [{"method": "LDA", "program": "our DFT code", "values": {"volume": 12.65, "a": 6.08, "b": 11.854, "c": 7.018}, "minus_measured": {"volume": -0.75, "a": -0.145, "b": -0.122, "c": -0.17}, "volume_above_measured_percent": -5.6, "vCPU_hours": 0.41, "longest_run": "Our DFT code, LDA single point (40 atoms, 16 k-points, spin-polarised): 61 s on 4 vCPUs (Intel Xeon)"}], "GGAs": [{"method": "AM05", "program": "VASP 6.6.1", "values": {"volume": 13.91, "a": 6.267, "b": 11.884, "c": 7.469}, "minus_measured": {"volume": 0.51, "a": 0.042, "b": -0.092, "c": 0.281}, "volume_above_measured_percent": 3.8}, {"method": "BLYP", "program": "our DFT code", "values": {"volume": 16.66, "a": 7.265, "b": 11.723, "c": 7.826}, "minus_measured": {"volume": 3.26, "a": 1.04, "b": -0.253, "c": 0.638}, "volume_above_measured_percent": 24.4, "vCPU_hours": 0.57, "longest_run": "Our DFT code, BLYP single point (40 atoms, 18 k-points, spin-polarised): 60 s on 4 vCPUs (Intel Xeon)"}, {"method": "PBE", "program": "VASP 6.6.1", "values": {"volume": 14.46, "a": 6.372, "b": 12.02, "c": 7.55}, "minus_measured": {"volume": 1.06, "a": 0.147, "b": 0.044, "c": 0.362}, "volume_above_measured_percent": 7.9}, {"method": "PBE", "program": "our DFT code", "values": {"volume": 14.46, "a": 6.391, "b": 11.987, "c": 7.548}, "minus_measured": {"volume": 1.06, "a": 0.166, "b": 0.011, "c": 0.36}, "volume_above_measured_percent": 7.9, "vCPU_hours": 0.38, "longest_run": "Our DFT code, PBE single point (40 atoms, 18 k-points, spin-polarised): 59 s on 4 vCPUs (Intel Xeon)"}, {"method": "PBEsol", "program": "our DFT code", "values": {"volume": 13.43, "a": 6.2, "b": 11.925, "c": 7.268}, "minus_measured": {"volume": 0.03, "a": -0.025, "b": -0.051, "c": 0.08}, "volume_above_measured_percent": 0.3, "vCPU_hours": 0.34, "longest_run": "Our DFT code, PBEsol single point (40 atoms, 18 k-points, spin-polarised): 59 s on 4 vCPUs (Intel Xeon)"}, {"method": "PBEsol", "program": "VASP 6.6.1", "values": {"volume": 13.45, "a": 6.205, "b": 11.932, "c": 7.269}, "minus_measured": {"volume": 0.05, "a": -0.02, "b": -0.044, "c": 0.081}, "volume_above_measured_percent": 0.4}, {"method": "revPBE", "program": "our DFT code", "caution": "Some of these results are doubtful; see the notes after them.", "values": {"volume": 17.25, "a": 7.509, "b": 11.614, "c": 7.911}, "minus_measured": {"volume": 3.85, "a": 1.284, "b": -0.362, "c": 0.723}, "volume_above_measured_percent": 28.7, "vCPU_hours": 0.53, "longest_run": "Our DFT code, revPBE single point (40 atoms, 18 k-points, spin-polarised): 60 s on 4 vCPUs (Intel Xeon)", "notes_on_the_results": {"notes": ["Its relaxation moved far from the starting structure, so its bonding may differ from the real crystal's."]}}, {"method": "RPBE", "program": "our DFT code", "caution": "Some of these results are doubtful; see the notes after them.", "values": {"volume": 17.71, "a": 7.66, "b": 11.609, "c": 7.966}, "minus_measured": {"volume": 4.31, "a": 1.435, "b": -0.367, "c": 0.778}, "volume_above_measured_percent": 32.2, "vCPU_hours": 0.63, "longest_run": "Our DFT code, RPBE single point (40 atoms, 18 k-points, spin-polarised): 59 s on 4 vCPUs (Intel Xeon)", "notes_on_the_results": {"notes": ["Its relaxation moved far from the starting structure, so its bonding may differ from the real crystal's."]}}], "GGAs with dispersion forces": [{"method": "BEEF-vdW", "program": "VASP 6.6.1", "values": {"volume": 14.66, "a": 6.486, "b": 12.028, "c": 7.518}, "minus_measured": {"volume": 1.26, "a": 0.261, "b": 0.052, "c": 0.33}, "volume_above_measured_percent": 9.5}, {"method": "optB86b-vdW", "program": "VASP 6.6.1", "values": {"volume": 13.42, "a": 6.232, "b": 12.068, "c": 7.139}, "minus_measured": {"volume": 0.02, "a": 0.007, "b": 0.092, "c": -0.049}, "volume_above_measured_percent": 0.2}, {"method": "optB88-vdW", "program": "VASP 6.6.1", "values": {"volume": 13.57, "a": 6.258, "b": 12.112, "c": 7.163}, "minus_measured": {"volume": 0.17, "a": 0.033, "b": 0.136, "c": -0.025}, "volume_above_measured_percent": 1.3}, {"method": "PBE+D3", "program": "our DFT code", "values": {"volume": 13.59, "a": 6.255, "b": 12.067, "c": 7.201}, "minus_measured": {"volume": 0.19, "a": 0.03, "b": 0.091, "c": 0.013}, "volume_above_measured_percent": 1.4, "vCPU_hours": 0.34, "longest_run": "Our DFT code, PBE+D3 single point (40 atoms, 18 k-points, spin-polarised): 58 s on 4 vCPUs (Intel Xeon)"}, {"method": "rev-vdW-DF2", "program": "VASP 6.6.1", "values": {"volume": 13.54, "a": 6.249, "b": 12.068, "c": 7.18}, "minus_measured": {"volume": 0.14, "a": 0.024, "b": 0.092, "c": -0.008}, "volume_above_measured_percent": 1.0}, {"method": "revPBE+D3", "program": "our DFT code", "values": {"volume": 13.47, "a": 6.249, "b": 12.133, "c": 7.108}, "minus_measured": {"volume": 0.07, "a": 0.024, "b": 0.157, "c": -0.08}, "volume_above_measured_percent": 0.6, "vCPU_hours": 0.45, "longest_run": "Our DFT code, revPBE+D3 single point (40 atoms, 18 k-points, spin-polarised): 59 s on 4 vCPUs (Intel Xeon)"}, {"method": "rVV10", "program": "VASP 6.6.1", "values": {"volume": 13.77, "a": 6.291, "b": 12.213, "c": 7.171}, "minus_measured": {"volume": 0.37, "a": 0.066, "b": 0.237, "c": -0.017}, "volume_above_measured_percent": 2.8}, {"method": "vdW-DF-cx", "program": "VASP 6.6.1", "values": {"volume": 13.29, "a": 6.209, "b": 12.023, "c": 7.124}, "minus_measured": {"volume": -0.11, "a": -0.016, "b": 0.047, "c": -0.064}, "volume_above_measured_percent": -0.8}, {"method": "vdW-DF2", "program": "VASP 6.6.1", "values": {"volume": 14.72, "a": 6.472, "b": 12.288, "c": 7.401}, "minus_measured": {"volume": 1.32, "a": 0.247, "b": 0.312, "c": 0.213}, "volume_above_measured_percent": 9.8}, {"method": "vdW-DF3-opt2", "program": "VASP 6.6.1", "values": {"volume": 13.39, "a": 6.224, "b": 12.06, "c": 7.134}, "minus_measured": {"volume": -0.01, "a": -0.001, "b": 0.084, "c": -0.054}, "volume_above_measured_percent": -0.1}], "meta-GGAs": [{"method": "LAK", "program": "VASP 6.6.1", "values": {"volume": 13.84, "a": 6.281, "b": 12.107, "c": 7.279}, "minus_measured": {"volume": 0.44, "a": 0.056, "b": 0.131, "c": 0.091}, "volume_above_measured_percent": 3.3}, {"method": "MS2", "program": "VASP 6.6.1", "values": {"volume": 13.53, "a": 6.253, "b": 11.878, "c": 7.287}, "minus_measured": {"volume": 0.13, "a": 0.028, "b": -0.098, "c": 0.099}, "volume_above_measured_percent": 1.0}, {"method": "revTPSS", "program": "VASP 6.6.1", "values": {"volume": 13.8, "a": 6.23, "b": 12.031, "c": 7.362}, "minus_measured": {"volume": 0.4, "a": 0.005, "b": 0.055, "c": 0.174}, "volume_above_measured_percent": 3.0}, {"method": "r²SCAN", "program": "our DFT code", "values": {"volume": 13.51, "a": 6.222, "b": 11.983, "c": 7.246}, "minus_measured": {"volume": 0.11, "a": -0.003, "b": 0.007, "c": 0.058}, "volume_above_measured_percent": 0.8, "vCPU_hours": 0.47, "longest_run": "Our DFT code, r²SCAN single point with band energies (40 atoms, 18 k-points, bands at 32 k-points): 21 s on 16 vCPUs (Intel Xeon)"}, {"method": "r²SCAN", "program": "VASP 6.6.1", "values": {"volume": 13.53, "a": 6.223, "b": 11.992, "c": 7.252}, "minus_measured": {"volume": 0.13, "a": -0.002, "b": 0.016, "c": 0.064}, "volume_above_measured_percent": 1.0}, {"method": "r²SCAN+D3", "program": "our DFT code", "values": {"volume": 13.21, "a": 6.183, "b": 11.991, "c": 7.127}, "minus_measured": {"volume": -0.19, "a": -0.042, "b": 0.015, "c": -0.061}, "volume_above_measured_percent": -1.4, "vCPU_hours": 0.52, "longest_run": "Our DFT code, r²SCAN+D3 single point with band energies (40 atoms, 18 k-points, bands at 60 k-points): 26 s on 16 vCPUs (AMD EPYC)"}, {"method": "r²SCAN+D4", "program": "our DFT code", "values": {"volume": 13.23, "a": 6.187, "b": 11.987, "c": 7.135}, "minus_measured": {"volume": -0.17, "a": -0.038, "b": 0.011, "c": -0.053}, "volume_above_measured_percent": -1.3, "vCPU_hours": 0.51, "longest_run": "Our DFT code, r²SCAN+D4 single point (40 atoms, 72 k-points): 27 s on 16 vCPUs (AMD EPYC)"}, {"method": "r²SCAN+rVV10", "program": "our DFT code", "values": {"volume": 13.14, "a": 6.177, "b": 11.999, "c": 7.091}, "minus_measured": {"volume": -0.26, "a": -0.048, "b": 0.023, "c": -0.097}, "volume_above_measured_percent": -1.9, "vCPU_hours": 0.4, "longest_run": "Our DFT code, r²SCAN+rVV10 single point with band energies (40 atoms, 18 k-points, bands at 60 k-points): 20 s on 16 vCPUs (AMD EPYC)"}, {"method": "SCAN", "program": "VASP 6.6.1", "values": {"volume": 13.36, "a": 6.204, "b": 11.966, "c": 7.199}, "minus_measured": {"volume": -0.04, "a": -0.021, "b": -0.01, "c": 0.011}, "volume_above_measured_percent": -0.3}], "hybrid functionals": [{"method": "B3LYP", "program": "our DFT code", "values": {"volume": 14.8, "a": 6.562, "b": 11.866, "c": 7.604}, "minus_measured": {"volume": 1.4, "a": 0.337, "b": -0.11, "c": 0.416}, "volume_above_measured_percent": 10.5, "vCPU_hours": 1.8, "longest_run": "Our DFT code, B3LYP relaxation (40 atoms, 8 k-points, 8 steps): 3.9 min on 16 vCPUs (Intel Xeon)"}, {"method": "HSE06", "program": "our DFT code", "values": {"volume": 13.93, "a": 6.273, "b": 11.932, "c": 7.443}, "minus_measured": {"volume": 0.53, "a": 0.048, "b": -0.044, "c": 0.255}, "volume_above_measured_percent": 4.0, "vCPU_hours": 1.2, "longest_run": "Our DFT code, HSE06 relaxation (40 atoms, 8 k-points, 6 steps): 86 s on 16 vCPUs (AMD EPYC)"}, {"method": "HSE06", "program": "VASP 6.6.1", "values": {"volume": 13.81, "a": 6.253, "b": 11.96, "c": 7.388}, "minus_measured": {"volume": 0.41, "a": 0.028, "b": -0.016, "c": 0.2}, "volume_above_measured_percent": 3.1}, {"method": "HSE06+D3", "program": "our DFT code", "values": {"volume": 13.17, "a": 6.172, "b": 11.97, "c": 7.13}, "minus_measured": {"volume": -0.23, "a": -0.053, "b": -0.006, "c": -0.058}, "volume_above_measured_percent": -1.7, "vCPU_hours": 1.1, "longest_run": "Our DFT code, HSE06+D3 relaxation (40 atoms, 8 k-points, 6 steps): 89 s on 16 vCPUs (AMD EPYC)"}, {"method": "HSEsol", "program": "our DFT code", "values": {"volume": 13.25, "a": 6.155, "b": 11.877, "c": 7.25}, "minus_measured": {"volume": -0.15, "a": -0.07, "b": -0.099, "c": 0.062}, "volume_above_measured_percent": -1.1, "vCPU_hours": 4.8, "longest_run": "Our DFT code, HSEsol single point with band energies (40 atoms, 12 k-points, bands at 3 k-points): 8.6 min on 16 vCPUs (Intel Xeon)"}, {"method": "PBE0", "program": "our DFT code", "values": {"volume": 13.89, "a": 6.268, "b": 11.927, "c": 7.431}, "minus_measured": {"volume": 0.49, "a": 0.043, "b": -0.049, "c": 0.243}, "volume_above_measured_percent": 3.7, "vCPU_hours": 1.3, "longest_run": "Our DFT code, PBE0 relaxation (40 atoms, 8 k-points, 6 steps): 1.8 min on 16 vCPUs (AMD EPYC)"}, {"method": "r²SCAN0", "program": "our DFT code", "values": {"volume": 13.34, "a": 6.181, "b": 11.929, "c": 7.239}, "minus_measured": {"volume": -0.06, "a": -0.044, "b": -0.047, "c": 0.051}, "volume_above_measured_percent": -0.4, "vCPU_hours": 2.4, "longest_run": "Our DFT code, r²SCAN0 relaxation (40 atoms, 8 k-points, 7 steps): 3.7 min on 16 vCPUs (Intel Xeon)"}, {"method": "r²SCANh", "program": "our DFT code", "values": {"volume": 13.43, "a": 6.204, "b": 11.964, "c": 7.237}, "minus_measured": {"volume": 0.03, "a": -0.021, "b": -0.012, "c": 0.049}, "volume_above_measured_percent": 0.2, "vCPU_hours": 1.0, "longest_run": "Our DFT code, r²SCAN single point with band energies (40 atoms, 18 k-points, bands at 60 k-points): 77 s on 4 vCPUs (Intel Xeon 6975P-C)"}]}, "without_a_value": [{"methods": ["r²SCAN in ABINIT"]}, {"methods": ["r²SCAN-L in VASP"], "why": "Our set-up doesn't run it."}, {"methods": ["OFR2 in VASP"], "why": "Our set-up doesn't run it."}]}